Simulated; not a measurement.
{"formula": "CrSb2", "space_group": "Pnnm", "property": "Sommerfeld coefficient", "units": {"Sommerfeld coefficient": "mJ/(mol K²)"}, "notes": ["A measured coefficient includes the enhancement of the electrons' mass by phonons and by spin fluctuations.", "The measured volume is a single paper's, mostly at room temperature, and other papers' can differ from it by 1 or 2%.", "A value from a ground state's bands leaves out spin–orbit coupling.", "The starting structure is a measured one from the Crystallography Open Database, with 6 atoms in the primitive cell.", "The ground states with a U are in PBE+U (U = 2.8 eV on Cr).", "Each ground state has the lowest of a few collinear magnetic orders, which needn't be the real crystal's.", "A method without structure_from relaxed the crystal itself. Its time sums all of its runs on this crystal, with any search of magnetic orders. A method with structure_from starts from that ground state, whose runs its time leaves out, and so does one with relaxed_again_from, which then relaxes the crystal by its own method. Runs on elements and free atoms, which many crystals share, are mostly left out too. Machines differ, so like runs' times can differ severalfold. K-points are counted before symmetry."], "measured": [{"quantity": "Sommerfeld coefficient", "value": 0, "conditions": "roughly, within experimental error, below 7 K, from the heat capacity, on a single crystal", "source": "Sales et al., arXiv:1209.3676, 2012"}], "calculated": {"the local density approximation": [{"method": "LDA's bands alone, averaged over about 0.1 eV", "program": "our DFT code", "qualified_as": {"Sommerfeld coefficient": "since those have a gap"}, "values": {"Sommerfeld coefficient": 0.0}, "minus_measured": {"Sommerfeld coefficient": 0.0}, "volume_above_measured_percent": -6.3, "magnetic_order": "antiferromagnetic", "vCPU_hours": 8.1, "longest_run": "Our DFT code, LDA single point (24 atoms, 320 k-points, spin-polarised): 5.8 min on 16 vCPUs (Intel Xeon)"}], "GGAs": [{"method": "AM05's bands alone, averaged over about 0.1 eV", "program": "VASP 6.6.1", "qualified_as": {"Sommerfeld coefficient": "in its own antiferromagnetic order"}, "values": {"Sommerfeld coefficient": 0.437}, "minus_measured": {"Sommerfeld coefficient": 0.437}, "volume_above_measured_percent": -3.5, "magnetic_order": "antiferromagnetic"}, {"method": "BLYP's bands alone, averaged over about 0.1 eV", "program": "our DFT code", "qualified_as": {"Sommerfeld coefficient": "in its own antiferromagnetic order"}, "values": {"Sommerfeld coefficient": 0.744}, "minus_measured": {"Sommerfeld coefficient": 0.744}, "volume_above_measured_percent": 10.4, "magnetic_order": "antiferromagnetic", "vCPU_hours": 5.6, "longest_run": "Our DFT code, BLYP relaxation (24 atoms, 32 k-points, spin-polarised, 6 steps): 4.3 min on 16 vCPUs (Intel Xeon)"}, {"method": "PBE's bands alone, averaged over about 0.1 eV", "program": "VASP 6.6.1", "qualified_as": {"Sommerfeld coefficient": "in its own antiferromagnetic order"}, "values": {"Sommerfeld coefficient": 0.658}, "minus_measured": {"Sommerfeld coefficient": 0.658}, "volume_above_measured_percent": 2.0, "magnetic_order": "antiferromagnetic"}, {"method": "PBE's bands alone, averaged over about 0.1 eV", "program": "our DFT code", "qualified_as": {"Sommerfeld coefficient": "in its own antiferromagnetic order"}, "values": {"Sommerfeld coefficient": 0.675}, "minus_measured": {"Sommerfeld coefficient": 0.675}, "volume_above_measured_percent": 2.0, "magnetic_order": "antiferromagnetic", "vCPU_hours": 5.8, "longest_run": "Our DFT code, PBE relaxation (24 atoms, 48 k-points, spin-polarised, 6 steps): 8.2 min on 16 vCPUs (Intel Xeon)"}, {"method": "PBEsol's bands alone, averaged over about 0.1 eV", "program": "our DFT code", "qualified_as": {"Sommerfeld coefficient": "since those have a gap"}, "values": {"Sommerfeld coefficient": 0.0}, "minus_measured": {"Sommerfeld coefficient": 0.0}, "volume_above_measured_percent": -3.2, "magnetic_order": "antiferromagnetic", "vCPU_hours": 11, "longest_run": "Our DFT code, PBEsol relaxation (24 atoms, 80 k-points, spin-polarised, 6 steps): 11 min on 16 vCPUs (Intel Xeon)"}, {"method": "PBEsol's bands alone, averaged over about 0.1 eV", "program": "VASP 6.6.1", "qualified_as": {"Sommerfeld coefficient": "since those have a gap"}, "values": {"Sommerfeld coefficient": 0.0}, "minus_measured": {"Sommerfeld coefficient": 0.0}, "volume_above_measured_percent": -3.1, "magnetic_order": "antiferromagnetic"}, {"method": "revPBE's bands alone, averaged over about 0.1 eV", "program": "our DFT code", "qualified_as": {"Sommerfeld coefficient": "in its own antiferromagnetic order"}, "values": {"Sommerfeld coefficient": 1.14}, "minus_measured": {"Sommerfeld coefficient": 1.14}, "volume_above_measured_percent": 4.5, "magnetic_order": "antiferromagnetic", "vCPU_hours": 2.3, "longest_run": "Our DFT code, revPBE single point (12 atoms, 112 k-points, spin-polarised, light settings): 94 s on 4 vCPUs (Intel Xeon)"}, {"method": "RPBE's bands alone, averaged over about 0.1 eV", "program": "our DFT code", "qualified_as": {"Sommerfeld coefficient": "in its own antiferromagnetic order"}, "values": {"Sommerfeld coefficient": 1.29}, "minus_measured": {"Sommerfeld coefficient": 1.29}, "volume_above_measured_percent": 5.5, "magnetic_order": "antiferromagnetic", "vCPU_hours": 2.9, "longest_run": "Our DFT code, RPBE single point with band energies (12 atoms, 320 k-points, bands at 260 k-points, spin-polarised): 1.8 min on 16 vCPUs (Intel Xeon)"}], "GGAs with dispersion forces": [{"method": "BEEF-vdW's bands alone, averaged over about 0.1 eV", "program": "VASP 6.6.1", "qualified_as": {"Sommerfeld coefficient": "in its own antiferromagnetic order"}, "values": {"Sommerfeld coefficient": 1.44}, "minus_measured": {"Sommerfeld coefficient": 1.44}, "volume_above_measured_percent": 5.9, "magnetic_order": "antiferromagnetic"}, {"method": "optB86b-vdW's bands alone, averaged over about 0.1 eV", "program": "VASP 6.6.1", "qualified_as": {"Sommerfeld coefficient": "in its own antiferromagnetic order"}, "values": {"Sommerfeld coefficient": 0.572}, "minus_measured": {"Sommerfeld coefficient": 0.572}, "volume_above_measured_percent": 0.1, "magnetic_order": "antiferromagnetic"}, {"method": "optB88-vdW's bands alone, averaged over about 0.1 eV", "program": "VASP 6.6.1", "qualified_as": {"Sommerfeld coefficient": "in its own antiferromagnetic order"}, "values": {"Sommerfeld coefficient": 0.618}, "minus_measured": {"Sommerfeld coefficient": 0.618}, "volume_above_measured_percent": 2.9, "magnetic_order": "antiferromagnetic"}, {"method": "PBE+D3's bands alone, averaged over about 0.1 eV", "program": "our DFT code", "qualified_as": {"Sommerfeld coefficient": "since those have a gap"}, "caution": "Some of these results are doubtful; see the notes after them.", "values": {"Sommerfeld coefficient": 0.0}, "minus_measured": {"Sommerfeld coefficient": 0.0}, "volume_above_measured_percent": -2.3, "magnetic_order": "antiferromagnetic", "vCPU_hours": 4.3, "longest_run": "Our DFT code, PBE+D3 relaxation (6 atoms, 270 k-points, spin-polarised, 24 steps): 3.7 min on 16 vCPUs (Intel Xeon)", "notes_on_the_results": {"notes": ["D3's coefficients change steeply with this crystal's size, which may have given it a false cell, energy, modulus or magnetic order."]}}, {"method": "rev-vdW-DF2's bands alone, averaged over about 0.1 eV", "program": "VASP 6.6.1", "qualified_as": {"Sommerfeld coefficient": "in its own antiferromagnetic order"}, "values": {"Sommerfeld coefficient": 0.547}, "minus_measured": {"Sommerfeld coefficient": 0.547}, "volume_above_measured_percent": 0.5, "magnetic_order": "antiferromagnetic"}, {"method": "revPBE+D3's bands alone, averaged over about 0.1 eV", "program": "our DFT code", "qualified_as": {"Sommerfeld coefficient": "since those have a gap"}, "caution": "Some of these results are doubtful; see the notes after them.", "values": {"Sommerfeld coefficient": 0.0}, "minus_measured": {"Sommerfeld coefficient": 0.0}, "volume_above_measured_percent": -2.9, "magnetic_order": "antiferromagnetic", "vCPU_hours": 3.4, "longest_run": "Our DFT code, revPBE+D3 single point (12 atoms, 128 k-points, spin-polarised, light settings): 3.8 min on 4 vCPUs (Intel Xeon)", "notes_on_the_results": {"notes": ["D3's coefficients change steeply with this crystal's size, which may have given it a false cell, energy, modulus or magnetic order."]}}, {"method": "rVV10's bands alone, averaged over about 0.1 eV", "program": "VASP 6.6.1", "qualified_as": {"Sommerfeld coefficient": "since those have a gap"}, "values": {"Sommerfeld coefficient": 0.0}, "minus_measured": {"Sommerfeld coefficient": 0.0}, "volume_above_measured_percent": 5.2, "magnetic_order": "antiferromagnetic"}, {"method": "vdW-DF-cx's bands alone, averaged over about 0.1 eV", "program": "VASP 6.6.1", "qualified_as": {"Sommerfeld coefficient": "in its own antiferromagnetic order"}, "values": {"Sommerfeld coefficient": 0.536}, "minus_measured": {"Sommerfeld coefficient": 0.536}, "volume_above_measured_percent": -1.7, "magnetic_order": "antiferromagnetic"}, {"method": "vdW-DF2's bands alone, averaged over about 0.1 eV", "program": "VASP 6.6.1", "qualified_as": {"Sommerfeld coefficient": "in its own antiferromagnetic order"}, "values": {"Sommerfeld coefficient": 1.06}, "minus_measured": {"Sommerfeld coefficient": 1.06}, "volume_above_measured_percent": 15.6, "magnetic_order": "antiferromagnetic"}, {"method": "vdW-DF3-opt2's bands alone, averaged over about 0.1 eV", "program": "VASP 6.6.1", "qualified_as": {"Sommerfeld coefficient": "in its own antiferromagnetic order"}, "values": {"Sommerfeld coefficient": 0.486}, "minus_measured": {"Sommerfeld coefficient": 0.486}, "volume_above_measured_percent": 0.0, "magnetic_order": "antiferromagnetic"}], "meta-GGAs": [{"method": "LAK's bands alone, averaged over about 0.1 eV", "program": "VASP 6.6.1", "qualified_as": {"Sommerfeld coefficient": "in its own antiferromagnetic order"}, "values": {"Sommerfeld coefficient": 1.87}, "minus_measured": {"Sommerfeld coefficient": 1.87}, "volume_above_measured_percent": 11.2, "magnetic_order": "antiferromagnetic"}, {"method": "MS2's bands alone, averaged over about 0.1 eV", "program": "VASP 6.6.1", "qualified_as": {"Sommerfeld coefficient": "in its own antiferromagnetic order"}, "values": {"Sommerfeld coefficient": 0.992}, "minus_measured": {"Sommerfeld coefficient": 0.992}, "volume_above_measured_percent": -0.4, "magnetic_order": "antiferromagnetic"}, {"method": "revTPSS's bands alone, averaged over about 0.1 eV", "program": "VASP 6.6.1", "qualified_as": {"Sommerfeld coefficient": "in its own antiferromagnetic order"}, "values": {"Sommerfeld coefficient": 0.658}, "minus_measured": {"Sommerfeld coefficient": 0.658}, "volume_above_measured_percent": 0.2, "magnetic_order": "antiferromagnetic"}, {"method": "r²SCAN's bands alone, averaged over about 0.1 eV", "program": "our DFT code", "qualified_as": {"Sommerfeld coefficient": "in its own antiferromagnetic order"}, "values": {"Sommerfeld coefficient": 1.7}, "minus_measured": {"Sommerfeld coefficient": 1.7}, "volume_above_measured_percent": 3.7, "magnetic_order": "antiferromagnetic", "vCPU_hours": 5.4, "longest_run": "Our DFT code, r²SCAN relaxation (24 atoms, 81 k-points, spin-polarised, 7 steps): 4.5 min on 16 vCPUs (AMD EPYC)"}, {"method": "r²SCAN's bands alone, averaged over about 0.1 eV", "program": "VASP 6.6.1", "qualified_as": {"Sommerfeld coefficient": "in its own antiferromagnetic order"}, "values": {"Sommerfeld coefficient": 1.69}, "minus_measured": {"Sommerfeld coefficient": 1.69}, "volume_above_measured_percent": 3.9, "magnetic_order": "antiferromagnetic"}, {"method": "r²SCAN's bands alone, averaged over about 0.1 eV", "program": "ABINIT 10.8.3", "qualified_as": {"Sommerfeld coefficient": "in its own antiferromagnetic order"}, "values": {"Sommerfeld coefficient": 1.7}, "minus_measured": {"Sommerfeld coefficient": 1.7}, "volume_above_measured_percent": 4.0, "magnetic_order": "antiferromagnetic"}, {"method": "r²SCAN+D3's bands alone, averaged over about 0.1 eV", "program": "our DFT code", "qualified_as": {"Sommerfeld coefficient": "in its own antiferromagnetic order"}, "caution": "Some of these results are doubtful; see the notes after them.", "values": {"Sommerfeld coefficient": 1.56}, "minus_measured": {"Sommerfeld coefficient": 1.56}, "volume_above_measured_percent": 0.9, "magnetic_order": "antiferromagnetic", "vCPU_hours": 5.9, "longest_run": "Our DFT code, r²SCAN+D3 relaxation (24 atoms, 81 k-points, spin-polarised, 7 steps): 4.5 min on 16 vCPUs (AMD EPYC)", "notes_on_the_results": {"notes": ["D3's coefficients change steeply with this crystal's size, which may have given it a false cell, energy, modulus or magnetic order."]}}, {"method": "r²SCAN+D4's bands alone, averaged over about 0.1 eV", "program": "our DFT code", "qualified_as": {"Sommerfeld coefficient": "in its own antiferromagnetic order"}, "values": {"Sommerfeld coefficient": 1.62}, "minus_measured": {"Sommerfeld coefficient": 1.62}, "volume_above_measured_percent": 1.9, "magnetic_order": "antiferromagnetic", "vCPU_hours": 5.3, "longest_run": "Our DFT code, r²SCAN+D4 relaxation (24 atoms, 81 k-points, spin-polarised, 7 steps): 5.0 min on 16 vCPUs (AMD EPYC)"}, {"method": "r²SCAN+rVV10's bands alone, averaged over about 0.1 eV", "program": "our DFT code", "qualified_as": {"Sommerfeld coefficient": "in its own antiferromagnetic order"}, "values": {"Sommerfeld coefficient": 1.63}, "minus_measured": {"Sommerfeld coefficient": 1.63}, "volume_above_measured_percent": 2.0, "magnetic_order": "antiferromagnetic", "vCPU_hours": 6.6, "longest_run": "Our DFT code, r²SCAN+rVV10 relaxation (24 atoms, 81 k-points, spin-polarised, 7 steps): 5.4 min on 16 vCPUs (AMD EPYC)"}, {"method": "SCAN's bands alone, averaged over about 0.1 eV", "program": "VASP 6.6.1", "qualified_as": {"Sommerfeld coefficient": "in its own antiferromagnetic order"}, "values": {"Sommerfeld coefficient": 1.65}, "minus_measured": {"Sommerfeld coefficient": 1.65}, "volume_above_measured_percent": 1.5, "magnetic_order": "antiferromagnetic"}], "functionals with a Hubbard U": [{"method": "PBE+U's bands alone, averaged over about 0.1 eV", "program": "our DFT code", "qualified_as": {"Sommerfeld coefficient": "in its own antiferromagnetic order"}, "values": {"Sommerfeld coefficient": 2.28}, "minus_measured": {"Sommerfeld coefficient": 2.28}, "volume_above_measured_percent": 12.1, "magnetic_order": "antiferromagnetic", "vCPU_hours": 2.2, "longest_run": "Our DFT code, PBE+U relaxation (6 atoms, 270 k-points, spin-polarised, 8 steps): 74 s on 16 vCPUs (Intel Xeon)"}]}, "without_a_value": [{"methods": ["r²SCAN-L in VASP", "OFR2 in VASP"], "why": "It gave no result. The electrons did not reach self-consistency."}, {"methods": ["DFT+DMFT, using Quantum ESPRESSO 7.5 only for DFT steps"], "why": "It ran, and gave no value of this that we count. "}, {"methods": ["DMFT on the frontier bands, using Quantum ESPRESSO 7.5 only for DFT steps"], "why": "It gave no result. In r²SCAN without spin, other bands cross Cr's d bands or pass the Fermi level beside them, and this tool doesn't disentangle bands, so neither some of the d orbitals nor all five can be treated alone. Its states at the Fermi level are mostly of three d orbitals. Bands from beneath, largely Cr's other d states, cross or mix with their bands in 49% of the zone, about 1.3 eV above the Fermi level. Bands from above, largely Cr's other d states, cross or mix with their bands in 27% of the zone, about 0.6 eV above the Fermi level. Bands from beneath, with little of Cr's d character, cross or mix with all five orbitals' bands in 71% of the zone. Bands from above, with little of Cr's d character, cross or mix with all five orbitals' bands in 79% of the zone. "}, {"methods": ["DFT+DMFT (bands: pbesol), using Quantum ESPRESSO 7.5 only for DFT steps"], "why": "It ran, and gave no value of this that we count."}]}